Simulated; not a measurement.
{"formula": "SiC", "space_group": "F-43m", "property": "stiffness", "units": {"bulk modulus": "GPa", "isotropic shear modulus": "GPa", "isotropic Young's modulus": "GPa", "elastic constant C₁₁": "GPa", "elastic constant C₁₂": "GPa", "elastic constant C₄₄": "GPa"}, "notes": ["Crystals usually soften as they warm, so a modulus that is measured at room temperature tends to lie below the true one at 0 K.", "The starting structure is a measured one from the Crystallography Open Database, with 2 atoms in the primitive cell.", "A method without structure_from relaxed the crystal itself. Its time sums all of its runs on this crystal, with any search of magnetic orders. A method with structure_from starts from that ground state, whose runs its time leaves out, and so does one with relaxed_again_from, which then relaxes the crystal by its own method. Runs on elements and free atoms, which many crystals share, are mostly left out too. Machines differ, so like runs' times can differ severalfold. K-points are counted before symmetry."], "measured": [{"quantity": "bulk modulus", "value": 225, "source": "quoted by Jiang et al., Scientific Reports, 2017"}, {"quantity": "isotropic shear modulus", "value": 192, "source": "quoted by Sultan et al., Materials, 2022"}, {"quantity": "isotropic Young's modulus", "value": 448, "source": "quoted by Sultan et al., Materials, 2022"}, {"quantity": "isotropic Poisson's ratio", "value": 0.168, "source": "quoted by Varshney et al., Journal of Advanced Ceramics, 2016"}, {"quantity": "elastic constant C₁₁", "value": 395, "conditions": "by Brillouin scattering", "source": "quoted by El Mendili et al., Scientific Reports, 2020"}, {"quantity": "elastic constant C₁₂", "value": 132, "conditions": "give or take 10", "source": "quoted by Shmahlii and Sarikov, arXiv:2605.06574, 2026"}, {"quantity": "elastic constant C₄₄", "value": 236, "source": "quoted by Shmahlii and Sarikov, arXiv:2605.06574, 2026"}], "calculated": {"learned potentials": [{"method": "PET-MAD, Reuss's bound at 300 K, on a structure that the potential relaxed and DFT didn't", "program": "the learned potential PET-MAD", "relaxed_again_from": "r²SCAN", "calculation": "quasi-harmonic phonons in a learned potential", "values": {"bulk modulus": 199}, "details": {"bulk modulus": "and 204.9 at 0 K without vibrations"}, "minus_measured": {"bulk modulus": -26}, "vCPU_hours": 0.061, "longest_run": "The learned potential PET-MAD, relaxation, and quasi-harmonic phonons in supercells (2-atom unit cell): 42 s on 4 vCPUs (AMD EPYC)"}, {"method": "PET-OMAD, Reuss's bound at 300 K, on a structure that the potential relaxed and DFT didn't", "program": "the learned potential PET-OMAD", "relaxed_again_from": "r²SCAN", "calculation": "quasi-harmonic phonons in a learned potential", "values": {"bulk modulus": 207}, "details": {"bulk modulus": "and 213.4 at 0 K without vibrations"}, "minus_measured": {"bulk modulus": -18}, "vCPU_hours": 0.049, "longest_run": "The learned potential PET-OMAD, relaxation, and quasi-harmonic phonons in supercells (2-atom unit cell): 32 s on 4 vCPUs (AMD EPYC)"}, {"method": "PET-OMat, Reuss's bound at 300 K, on a structure that the potential relaxed and DFT didn't", "program": "the learned potential PET-OMat", "relaxed_again_from": "r²SCAN", "calculation": "quasi-harmonic phonons in a learned potential", "values": {"bulk modulus": 203}, "details": {"bulk modulus": "and 211.9 at 0 K without vibrations"}, "minus_measured": {"bulk modulus": -22}, "vCPU_hours": 0.049, "longest_run": "The learned potential PET-OMat, relaxation, and quasi-harmonic phonons in supercells (2-atom unit cell): 33 s on 4 vCPUs (AMD EPYC)"}], "the local density approximation": [{"method": "LDA", "program": "our DFT code", "structure_from": "LDA", "calculation": "small strains", "values": {"bulk modulus": 230, "isotropic shear modulus": 193, "isotropic Young's modulus": 453, "isotropic Poisson's ratio": 0.171, "elastic constant C₁₁": 403, "elastic constant C₁₂": 143, "elastic constant C₄₄": 252}, "minus_measured": {"bulk modulus": 5, "isotropic shear modulus": 1, "isotropic Young's modulus": 5, "isotropic Poisson's ratio": 0.003, "elastic constant C₁₁": 8, "elastic constant C₁₂": 11, "elastic constant C₄₄": 16}, "vCPU_hours": 0.016, "longest_run": "Our DFT code, LDA relaxation in a fixed cell for the elastic constants (2 atoms, 10×10×10 k-mesh, 3 steps): 7 s on 4 vCPUs (Intel Xeon)"}], "GGAs": [{"method": "AM05", "program": "VASP 6.6.1", "structure_from": "AM05", "calculation": "small strains", "values": {"bulk modulus": 221, "isotropic shear modulus": 187, "isotropic Young's modulus": 437, "isotropic Poisson's ratio": 0.17, "elastic constant C₁₁": 389, "elastic constant C₁₂": 137, "elastic constant C₄₄": 244}, "minus_measured": {"bulk modulus": -4, "isotropic shear modulus": -5, "isotropic Young's modulus": -11, "isotropic Poisson's ratio": 0.002, "elastic constant C₁₁": -6, "elastic constant C₁₂": 5, "elastic constant C₄₄": 8}}, {"method": "BLYP", "program": "our DFT code", "structure_from": "BLYP", "calculation": "small strains", "values": {"bulk modulus": 198, "isotropic shear modulus": 189, "isotropic Young's modulus": 430, "isotropic Poisson's ratio": 0.138, "elastic constant C₁₁": 378, "elastic constant C₁₂": 108, "elastic constant C₄₄": 236}, "minus_measured": {"bulk modulus": -27, "isotropic shear modulus": -3, "isotropic Young's modulus": -18, "isotropic Poisson's ratio": -0.03, "elastic constant C₁₁": -17, "elastic constant C₁₂": -24, "elastic constant C₄₄": 0}, "vCPU_hours": 0.0067, "longest_run": "Our DFT code, BLYP relaxation in a fixed cell for the elastic constants (2 atoms, 9×9×9 k-mesh, 3 steps): 3 s on 4 vCPUs (Intel Xeon)"}, {"method": "PBE", "program": "our DFT code", "structure_from": "PBE", "calculation": "small strains", "values": {"bulk modulus": 213, "isotropic shear modulus": 186, "isotropic Young's modulus": 432, "isotropic Poisson's ratio": 0.161, "elastic constant C₁₁": 383, "elastic constant C₁₂": 128, "elastic constant C₄₄": 239}, "minus_measured": {"bulk modulus": -12, "isotropic shear modulus": -6, "isotropic Young's modulus": -16, "isotropic Poisson's ratio": -0.007, "elastic constant C₁₁": -12, "elastic constant C₁₂": -4, "elastic constant C₄₄": 3}, "vCPU_hours": 0.0067, "longest_run": "Our DFT code, PBE relaxation in a fixed cell for the elastic constants (2 atoms, 10×10×10 k-mesh, 3 steps): 3 s on 4 vCPUs (AMD EPYC)"}, {"method": "PBEsol", "program": "our DFT code", "structure_from": "PBEsol", "calculation": "small strains", "values": {"bulk modulus": 222, "isotropic shear modulus": 187, "isotropic Young's modulus": 437, "isotropic Poisson's ratio": 0.171, "elastic constant C₁₁": 390, "elastic constant C₁₂": 138, "elastic constant C₄₄": 243}, "minus_measured": {"bulk modulus": -3, "isotropic shear modulus": -5, "isotropic Young's modulus": -11, "isotropic Poisson's ratio": 0.003, "elastic constant C₁₁": -5, "elastic constant C₁₂": 6, "elastic constant C₄₄": 7}, "vCPU_hours": 0.0067, "longest_run": "Our DFT code, PBEsol relaxation in a fixed cell for the elastic constants (2 atoms, 10×10×10 k-mesh, 3 steps): 3 s on 4 vCPUs (Intel Xeon)"}, {"method": "PBEsol, Reuss's bound at 300 K, on the crystal relaxed again in that", "program": "Our DFT code; the learned potential PET-OMAD; the learned potential PET-MAD; the learned potential PET-OMat", "relaxed_again_from": "r²SCAN", "calculation": "quasi-harmonic phonons", "notes": ["Learned potentials only chose its wavevectors and screened its stability."], "values": {"bulk modulus": 216}, "details": {"bulk modulus": "and 221.9 at 0 K without vibrations"}, "minus_measured": {"bulk modulus": -9}, "vCPU_hours": 0.31, "longest_run": "Our DFT code, PBEsol single point (8 atoms, 300 k-points): 16 s on 4 vCPUs (Intel Xeon)"}, {"method": "revPBE", "program": "our DFT code", "structure_from": "revPBE", "calculation": "small strains", "values": {"bulk modulus": 207, "isotropic shear modulus": 184, "isotropic Young's modulus": 425, "isotropic Poisson's ratio": 0.158, "elastic constant C₁₁": 376, "elastic constant C₁₂": 123, "elastic constant C₄₄": 235}, "minus_measured": {"bulk modulus": -18, "isotropic shear modulus": -8, "isotropic Young's modulus": -23, "isotropic Poisson's ratio": -0.01, "elastic constant C₁₁": -19, "elastic constant C₁₂": -9, "elastic constant C₄₄": -1}, "vCPU_hours": 0.01, "longest_run": "Our DFT code, revPBE relaxation in a fixed cell for the elastic constants (2 atoms, 10×10×10 k-mesh, 3 steps): 6 s on 4 vCPUs (Intel Xeon)"}, {"method": "RPBE", "program": "our DFT code", "structure_from": "RPBE", "calculation": "small strains", "values": {"bulk modulus": 206, "isotropic shear modulus": 183, "isotropic Young's modulus": 423, "isotropic Poisson's ratio": 0.157, "elastic constant C₁₁": 374, "elastic constant C₁₂": 121, "elastic constant C₄₄": 234}, "minus_measured": {"bulk modulus": -19, "isotropic shear modulus": -9, "isotropic Young's modulus": -25, "isotropic Poisson's ratio": -0.011, "elastic constant C₁₁": -21, "elastic constant C₁₂": -11, "elastic constant C₄₄": -2}, "vCPU_hours": 0.0044, "longest_run": "Our DFT code, RPBE relaxation in a fixed cell for the elastic constants (2 atoms, 9×9×9 k-mesh, 3 steps): 2 s on 4 vCPUs (Intel Xeon)"}], "GGAs with dispersion forces": [{"method": "BEEF-vdW", "program": "VASP 6.6.1", "structure_from": "BEEF-vdW", "calculation": "small strains", "values": {"bulk modulus": 212, "isotropic shear modulus": 191, "isotropic Young's modulus": 441, "isotropic Poisson's ratio": 0.153, "elastic constant C₁₁": 388, "elastic constant C₁₂": 124, "elastic constant C₄₄": 245}, "minus_measured": {"bulk modulus": -13, "isotropic shear modulus": -1, "isotropic Young's modulus": -7, "isotropic Poisson's ratio": -0.015, "elastic constant C₁₁": -7, "elastic constant C₁₂": -8, "elastic constant C₄₄": 9}}, {"method": "optB86b-vdW", "program": "VASP 6.6.1", "structure_from": "optB86b-vdW", "calculation": "small strains", "values": {"bulk modulus": 215, "isotropic shear modulus": 188, "isotropic Young's modulus": 436, "isotropic Poisson's ratio": 0.162, "elastic constant C₁₁": 385, "elastic constant C₁₂": 129, "elastic constant C₄₄": 242}, "minus_measured": {"bulk modulus": -10, "isotropic shear modulus": -4, "isotropic Young's modulus": -12, "isotropic Poisson's ratio": -0.006, "elastic constant C₁₁": -10, "elastic constant C₁₂": -3, "elastic constant C₄₄": 6}}, {"method": "optB88-vdW", "program": "VASP 6.6.1", "structure_from": "optB88-vdW", "calculation": "small strains", "values": {"bulk modulus": 211, "isotropic shear modulus": 190, "isotropic Young's modulus": 438, "isotropic Poisson's ratio": 0.154, "elastic constant C₁₁": 386, "elastic constant C₁₂": 123, "elastic constant C₄₄": 243}, "minus_measured": {"bulk modulus": -14, "isotropic shear modulus": -2, "isotropic Young's modulus": -10, "isotropic Poisson's ratio": -0.014, "elastic constant C₁₁": -9, "elastic constant C₁₂": -9, "elastic constant C₄₄": 7}}, {"method": "PBE+D3", "program": "our DFT code", "structure_from": "PBE+D3", "calculation": "small strains", "values": {"bulk modulus": 222, "isotropic shear modulus": 191, "isotropic Young's modulus": 444, "isotropic Poisson's ratio": 0.166, "elastic constant C₁₁": 393, "elastic constant C₁₂": 136, "elastic constant C₄₄": 248}, "minus_measured": {"bulk modulus": -3, "isotropic shear modulus": -1, "isotropic Young's modulus": -4, "isotropic Poisson's ratio": -0.002, "elastic constant C₁₁": -2, "elastic constant C₁₂": 4, "elastic constant C₄₄": 12}, "vCPU_hours": 0.0044, "longest_run": "Our DFT code, PBE+D3 relaxation in a fixed cell for the elastic constants (2 atoms, 10×10×10 k-mesh, 3 steps): 2 s on 4 vCPUs (AMD EPYC)"}, {"method": "rev-vdW-DF2", "program": "VASP 6.6.1", "structure_from": "rev-vdW-DF2", "calculation": "small strains", "values": {"bulk modulus": 214, "isotropic shear modulus": 188, "isotropic Young's modulus": 436, "isotropic Poisson's ratio": 0.161, "elastic constant C₁₁": 385, "elastic constant C₁₂": 129, "elastic constant C₄₄": 243}, "minus_measured": {"bulk modulus": -11, "isotropic shear modulus": -4, "isotropic Young's modulus": -12, "isotropic Poisson's ratio": -0.007, "elastic constant C₁₁": -10, "elastic constant C₁₂": -3, "elastic constant C₄₄": 7}}, {"method": "revPBE+D3", "program": "our DFT code", "structure_from": "revPBE+D3", "calculation": "small strains", "values": {"bulk modulus": 225, "isotropic shear modulus": 192, "isotropic Young's modulus": 449, "isotropic Poisson's ratio": 0.168, "elastic constant C₁₁": 396, "elastic constant C₁₂": 140, "elastic constant C₄₄": 253}, "minus_measured": {"bulk modulus": 0, "isotropic shear modulus": 0, "isotropic Young's modulus": 1, "isotropic Poisson's ratio": 0.0, "elastic constant C₁₁": 1, "elastic constant C₁₂": 8, "elastic constant C₄₄": 17}, "vCPU_hours": 0.0056, "longest_run": "Our DFT code, revPBE+D3 relaxation in a fixed cell for the elastic constants (2 atoms, 10×10×10 k-mesh, 3 steps): 3 s on 4 vCPUs (Intel Xeon)"}, {"method": "rVV10", "program": "VASP 6.6.1", "structure_from": "rVV10", "calculation": "small strains", "values": {"bulk modulus": 206, "isotropic shear modulus": 189, "isotropic Young's modulus": 434, "isotropic Poisson's ratio": 0.148, "elastic constant C₁₁": 382, "elastic constant C₁₂": 117, "elastic constant C₄₄": 240}, "minus_measured": {"bulk modulus": -19, "isotropic shear modulus": -3, "isotropic Young's modulus": -14, "isotropic Poisson's ratio": -0.02, "elastic constant C₁₁": -13, "elastic constant C₁₂": -15, "elastic constant C₄₄": 4}}, {"method": "vdW-DF-cx", "program": "VASP 6.6.1", "structure_from": "vdW-DF-cx", "calculation": "small strains", "values": {"bulk modulus": 217, "isotropic shear modulus": 186, "isotropic Young's modulus": 434, "isotropic Poisson's ratio": 0.167, "elastic constant C₁₁": 385, "elastic constant C₁₂": 133, "elastic constant C₄₄": 242}, "minus_measured": {"bulk modulus": -8, "isotropic shear modulus": -6, "isotropic Young's modulus": -14, "isotropic Poisson's ratio": -0.001, "elastic constant C₁₁": -10, "elastic constant C₁₂": 1, "elastic constant C₄₄": 6}}, {"method": "vdW-DF2", "program": "VASP 6.6.1", "structure_from": "vdW-DF2", "calculation": "small strains", "values": {"bulk modulus": 192, "isotropic shear modulus": 189, "isotropic Young's modulus": 427, "isotropic Poisson's ratio": 0.129, "elastic constant C₁₁": 375, "elastic constant C₁₂": 100, "elastic constant C₄₄": 234}, "minus_measured": {"bulk modulus": -33, "isotropic shear modulus": -3, "isotropic Young's modulus": -21, "isotropic Poisson's ratio": -0.039, "elastic constant C₁₁": -20, "elastic constant C₁₂": -32, "elastic constant C₄₄": -2}}, {"method": "vdW-DF3-opt2", "program": "VASP 6.6.1", "structure_from": "vdW-DF3-opt2", "calculation": "small strains", "values": {"bulk modulus": 216, "isotropic shear modulus": 188, "isotropic Young's modulus": 438, "isotropic Poisson's ratio": 0.162, "elastic constant C₁₁": 387, "elastic constant C₁₂": 130, "elastic constant C₄₄": 244}, "minus_measured": {"bulk modulus": -9, "isotropic shear modulus": -4, "isotropic Young's modulus": -10, "isotropic Poisson's ratio": -0.006, "elastic constant C₁₁": -8, "elastic constant C₁₂": -2, "elastic constant C₄₄": 8}}], "meta-GGAs": [{"method": "LAK", "program": "VASP 6.6.1", "structure_from": "LAK", "calculation": "small strains", "values": {"bulk modulus": 221, "isotropic shear modulus": 211, "isotropic Young's modulus": 480, "isotropic Poisson's ratio": 0.138, "elastic constant C₁₁": 419, "elastic constant C₁₂": 122, "elastic constant C₄₄": 266}, "minus_measured": {"bulk modulus": -4, "isotropic shear modulus": 19, "isotropic Young's modulus": 32, "isotropic Poisson's ratio": -0.03, "elastic constant C₁₁": 24, "elastic constant C₁₂": -10, "elastic constant C₄₄": 30}}, {"method": "MS2", "program": "VASP 6.6.1", "structure_from": "MS2", "calculation": "small strains", "values": {"bulk modulus": 229, "isotropic shear modulus": 200, "isotropic Young's modulus": 465, "isotropic Poisson's ratio": 0.162, "elastic constant C₁₁": 413, "elastic constant C₁₂": 138, "elastic constant C₄₄": 257}, "minus_measured": {"bulk modulus": 4, "isotropic shear modulus": 8, "isotropic Young's modulus": 17, "isotropic Poisson's ratio": -0.006, "elastic constant C₁₁": 18, "elastic constant C₁₂": 6, "elastic constant C₄₄": 21}}, {"method": "OFR2", "program": "VASP 6.6.1", "structure_from": "OFR2", "calculation": "small strains", "values": {"bulk modulus": 216, "isotropic shear modulus": 189, "isotropic Young's modulus": 439, "isotropic Poisson's ratio": 0.161, "elastic constant C₁₁": 389, "elastic constant C₁₂": 130, "elastic constant C₄₄": 243}, "minus_measured": {"bulk modulus": -9, "isotropic shear modulus": -3, "isotropic Young's modulus": -9, "isotropic Poisson's ratio": -0.007, "elastic constant C₁₁": -6, "elastic constant C₁₂": -2, "elastic constant C₄₄": 7}}, {"method": "revTPSS", "program": "VASP 6.6.1", "structure_from": "revTPSS", "calculation": "small strains", "values": {"bulk modulus": 222, "isotropic shear modulus": 187, "isotropic Young's modulus": 438, "isotropic Poisson's ratio": 0.171, "elastic constant C₁₁": 388, "elastic constant C₁₂": 139, "elastic constant C₄₄": 246}, "minus_measured": {"bulk modulus": -3, "isotropic shear modulus": -5, "isotropic Young's modulus": -10, "isotropic Poisson's ratio": 0.003, "elastic constant C₁₁": -7, "elastic constant C₁₂": 7, "elastic constant C₄₄": 10}}, {"method": "r²SCAN", "program": "our DFT code", "structure_from": "r²SCAN", "calculation": "small strains", "values": {"bulk modulus": 227, "isotropic shear modulus": 203, "isotropic Young's modulus": 469, "isotropic Poisson's ratio": 0.156, "elastic constant C₁₁": 414, "elastic constant C₁₂": 134, "elastic constant C₄₄": 261}, "minus_measured": {"bulk modulus": 2, "isotropic shear modulus": 11, "isotropic Young's modulus": 21, "isotropic Poisson's ratio": -0.012, "elastic constant C₁₁": 19, "elastic constant C₁₂": 2, "elastic constant C₄₄": 25}, "vCPU_hours": 0.012, "longest_run": "Our DFT code, r²SCAN relaxation in a fixed cell for the elastic constants (2 atoms, 10×10×10 k-mesh, 3 steps): 6 s on 4 vCPUs (Intel Xeon)"}, {"method": "r²SCAN", "program": "VASP 6.6.1", "structure_from": "r²SCAN", "calculation": "small strains", "values": {"bulk modulus": 227, "isotropic shear modulus": 204, "isotropic Young's modulus": 471, "isotropic Poisson's ratio": 0.154, "elastic constant C₁₁": 414, "elastic constant C₁₂": 133, "elastic constant C₄₄": 263}, "minus_measured": {"bulk modulus": 2, "isotropic shear modulus": 12, "isotropic Young's modulus": 23, "isotropic Poisson's ratio": -0.014, "elastic constant C₁₁": 19, "elastic constant C₁₂": 1, "elastic constant C₄₄": 27}}, {"method": "r²SCAN+D3", "program": "our DFT code", "structure_from": "r²SCAN+D3", "calculation": "small strains", "values": {"bulk modulus": 231, "isotropic shear modulus": 205, "isotropic Young's modulus": 475, "isotropic Poisson's ratio": 0.158, "elastic constant C₁₁": 418, "elastic constant C₁₂": 138, "elastic constant C₄₄": 266}, "minus_measured": {"bulk modulus": 6, "isotropic shear modulus": 13, "isotropic Young's modulus": 27, "isotropic Poisson's ratio": -0.01, "elastic constant C₁₁": 23, "elastic constant C₁₂": 6, "elastic constant C₄₄": 30}, "vCPU_hours": 0.01, "longest_run": "Our DFT code, r²SCAN+D3 relaxation in a fixed cell for the elastic constants (2 atoms, 10×10×10 k-mesh, 3 steps): 5 s on 4 vCPUs (Intel Xeon)"}, {"method": "r²SCAN+D4", "program": "our DFT code", "structure_from": "r²SCAN+D4", "calculation": "small strains", "values": {"bulk modulus": 230, "isotropic shear modulus": 205, "isotropic Young's modulus": 473, "isotropic Poisson's ratio": 0.157, "elastic constant C₁₁": 416, "elastic constant C₁₂": 137, "elastic constant C₄₄": 264}, "minus_measured": {"bulk modulus": 5, "isotropic shear modulus": 13, "isotropic Young's modulus": 25, "isotropic Poisson's ratio": -0.011, "elastic constant C₁₁": 21, "elastic constant C₁₂": 5, "elastic constant C₄₄": 28}, "vCPU_hours": 0.014, "longest_run": "Our DFT code, r²SCAN+D4 relaxation in a fixed cell for the elastic constants (2 atoms, 10×10×10 k-mesh, 3 steps): 6 s on 4 vCPUs (Intel Xeon)"}, {"method": "r²SCAN+rVV10", "program": "our DFT code", "structure_from": "r²SCAN+rVV10", "calculation": "small strains", "values": {"bulk modulus": 229, "isotropic shear modulus": 203, "isotropic Young's modulus": 470, "isotropic Poisson's ratio": 0.158, "elastic constant C₁₁": 414, "elastic constant C₁₂": 137, "elastic constant C₄₄": 262}, "minus_measured": {"bulk modulus": 4, "isotropic shear modulus": 11, "isotropic Young's modulus": 22, "isotropic Poisson's ratio": -0.01, "elastic constant C₁₁": 19, "elastic constant C₁₂": 5, "elastic constant C₄₄": 26}, "vCPU_hours": 0.017, "longest_run": "Our DFT code, r²SCAN+rVV10 relaxation in a fixed cell for the elastic constants (2 atoms, 10×10×10 k-mesh, 3 steps): 8 s on 4 vCPUs (Intel Xeon)"}, {"method": "r²SCAN, Reuss's bound at 300 K", "program": "Our DFT code; the learned potential PET-OMAD; the learned potential PET-MAD; the learned potential PET-OMat", "structure_from": "r²SCAN", "calculation": "quasi-harmonic phonons", "notes": ["Learned potentials only chose its wavevectors and screened its stability."], "values": {"bulk modulus": 221}, "details": {"bulk modulus": "and 227.4 at 0 K without vibrations"}, "minus_measured": {"bulk modulus": -4}, "vCPU_hours": 0.48, "longest_run": "Our DFT code, r²SCAN single point (8 atoms, 300 k-points): 31 s on 4 vCPUs (Intel Xeon)"}, {"method": "SCAN", "program": "VASP 6.6.1", "structure_from": "SCAN", "calculation": "small strains", "values": {"bulk modulus": 226, "isotropic shear modulus": 204, "isotropic Young's modulus": 471, "isotropic Poisson's ratio": 0.153, "elastic constant C₁₁": 414, "elastic constant C₁₂": 132, "elastic constant C₄₄": 262}, "minus_measured": {"bulk modulus": 1, "isotropic shear modulus": 12, "isotropic Young's modulus": 23, "isotropic Poisson's ratio": -0.015, "elastic constant C₁₁": 19, "elastic constant C₁₂": 0, "elastic constant C₄₄": 26}}], "hybrid functionals": [{"method": "B3LYP", "program": "our DFT code", "structure_from": "B3LYP", "calculation": "small strains in a hybrid", "notes": ["Our DFT code strained the relaxed crystal in B3LYP. Its stresses are corrected for a coarse k-mesh by runs of r²SCAN."], "values": {"bulk modulus": 218, "isotropic shear modulus": 204, "isotropic Young's modulus": 467, "isotropic Poisson's ratio": 0.144, "elastic constant C₁₁": 411, "elastic constant C₁₂": 122, "elastic constant C₄₄": 257}, "minus_measured": {"bulk modulus": -7, "isotropic shear modulus": 12, "isotropic Young's modulus": 19, "isotropic Poisson's ratio": -0.024, "elastic constant C₁₁": 16, "elastic constant C₁₂": -10, "elastic constant C₄₄": 21}, "vCPU_hours": 0.064, "longest_run": "Our DFT code, r²SCAN relaxation in a fixed cell for the elastic constants (2 atoms, 10×10×10 k-mesh, 3 steps): 6 s on 4 vCPUs (AMD EPYC)"}, {"method": "HSE06", "program": "our DFT code", "structure_from": "HSE06", "calculation": "small strains in HSE06", "notes": ["Our DFT code strained the relaxed crystal in HSE06. Its stresses are corrected for a coarse k-mesh by runs of r²SCAN."], "values": {"bulk modulus": 233, "isotropic shear modulus": 202, "isotropic Young's modulus": 470, "isotropic Poisson's ratio": 0.163, "elastic constant C₁₁": 416, "elastic constant C₁₂": 141, "elastic constant C₄₄": 261}, "minus_measured": {"bulk modulus": 8, "isotropic shear modulus": 10, "isotropic Young's modulus": 22, "isotropic Poisson's ratio": -0.005, "elastic constant C₁₁": 21, "elastic constant C₁₂": 9, "elastic constant C₄₄": 25}, "vCPU_hours": 0.2, "longest_run": "Our DFT code, r²SCAN relaxation in a fixed cell for the elastic constants (2 atoms, 10×10×10 k-mesh, 3 steps): 24 s on 4 vCPUs (Intel Xeon)"}, {"method": "HSE06+D3", "program": "our DFT code", "structure_from": "HSE06+D3", "calculation": "small strains in HSE06", "notes": ["Our DFT code strained the relaxed crystal in HSE06+D3. Its stresses are corrected for a coarse k-mesh by runs of r²SCAN+rVV10."], "values": {"bulk modulus": 242, "isotropic shear modulus": 207, "isotropic Young's modulus": 482, "isotropic Poisson's ratio": 0.167, "elastic constant C₁₁": 426, "elastic constant C₁₂": 150, "elastic constant C₄₄": 270}, "minus_measured": {"bulk modulus": 17, "isotropic shear modulus": 15, "isotropic Young's modulus": 34, "isotropic Poisson's ratio": -0.001, "elastic constant C₁₁": 31, "elastic constant C₁₂": 18, "elastic constant C₄₄": 34}, "vCPU_hours": 0.057, "longest_run": "Our DFT code, r²SCAN+rVV10 relaxation in a fixed cell for the elastic constants (2 atoms, 10×10×10 k-mesh, 3 steps): 9 s on 4 vCPUs (Intel Xeon)"}, {"method": "HSEsol", "program": "our DFT code", "structure_from": "HSEsol", "calculation": "small strains in a hybrid", "notes": ["Our DFT code strained the relaxed crystal in HSEsol. Its stresses are corrected for a coarse k-mesh by runs of r²SCAN."], "values": {"bulk modulus": 238, "isotropic shear modulus": 203, "isotropic Young's modulus": 474, "isotropic Poisson's ratio": 0.168, "elastic constant C₁₁": 421, "elastic constant C₁₂": 147, "elastic constant C₄₄": 263}, "minus_measured": {"bulk modulus": 13, "isotropic shear modulus": 11, "isotropic Young's modulus": 26, "isotropic Poisson's ratio": 0.0, "elastic constant C₁₁": 26, "elastic constant C₁₂": 15, "elastic constant C₄₄": 27}, "vCPU_hours": 0.11, "longest_run": "Our DFT code, HSEsol relaxation in a fixed cell for the elastic constants (2 atoms, 6×6×6 k-mesh, 3 steps): 13 s on 16 vCPUs (Intel Xeon)"}, {"method": "PBE0", "program": "our DFT code", "structure_from": "PBE0", "calculation": "small strains in a hybrid", "notes": ["Our DFT code strained the relaxed crystal in PBE0. Its stresses are corrected for a coarse k-mesh by runs of r²SCAN."], "values": {"bulk modulus": 233, "isotropic shear modulus": 202, "isotropic Young's modulus": 471, "isotropic Poisson's ratio": 0.163, "elastic constant C₁₁": 418, "elastic constant C₁₂": 141, "elastic constant C₄₄": 261}, "minus_measured": {"bulk modulus": 8, "isotropic shear modulus": 10, "isotropic Young's modulus": 23, "isotropic Poisson's ratio": -0.005, "elastic constant C₁₁": 23, "elastic constant C₁₂": 9, "elastic constant C₄₄": 25}, "vCPU_hours": 0.14, "longest_run": "Our DFT code, PBE0 relaxation in a fixed cell for the elastic constants (2 atoms, 6×6×6 k-mesh, 3 steps): 17 s on 16 vCPUs (AMD EPYC)"}, {"method": "r²SCAN0", "program": "our DFT code", "structure_from": "r²SCAN0", "calculation": "small strains in a hybrid", "notes": ["Our DFT code strained the relaxed crystal in r²SCAN0. Its stresses are corrected for a coarse k-mesh by runs of r²SCAN."], "values": {"bulk modulus": 241, "isotropic shear modulus": 213, "isotropic Young's modulus": 493, "isotropic Poisson's ratio": 0.159, "elastic constant C₁₁": 435, "elastic constant C₁₂": 144, "elastic constant C₄₄": 274}, "minus_measured": {"bulk modulus": 16, "isotropic shear modulus": 21, "isotropic Young's modulus": 45, "isotropic Poisson's ratio": -0.009, "elastic constant C₁₁": 40, "elastic constant C₁₂": 12, "elastic constant C₄₄": 38}, "vCPU_hours": 0.17, "longest_run": "Our DFT code, r²SCAN0 relaxation in a fixed cell for the elastic constants (2 atoms, 6×6×6 k-mesh, 3 steps): 18 s on 16 vCPUs (AMD EPYC)"}, {"method": "r²SCANh", "program": "our DFT code", "structure_from": "r²SCANh", "calculation": "small strains in a hybrid", "notes": ["Our DFT code strained the relaxed crystal in r²SCANh. Its stresses are corrected for a coarse k-mesh by runs of r²SCAN."], "values": {"bulk modulus": 233, "isotropic shear modulus": 207, "isotropic Young's modulus": 479, "isotropic Poisson's ratio": 0.157, "elastic constant C₁₁": 422, "elastic constant C₁₂": 138, "elastic constant C₄₄": 266}, "minus_measured": {"bulk modulus": 8, "isotropic shear modulus": 15, "isotropic Young's modulus": 31, "isotropic Poisson's ratio": -0.011, "elastic constant C₁₁": 27, "elastic constant C₁₂": 6, "elastic constant C₄₄": 30}, "vCPU_hours": 0.077, "longest_run": "Our DFT code, r²SCAN relaxation in a fixed cell for the elastic constants (2 atoms, 10×10×10 k-mesh, 3 steps): 7 s on 4 vCPUs (AMD EPYC)"}], "the RPA": [{"method": "RPA", "program": "VASP 6.6.1; our DFT code", "structure_from": "r²SCAN", "calculation": "the RPA on the bulk modulus", "uncertainty_of_the_calculation": {"bulk modulus": 7}, "values": {"bulk modulus": 224}, "minus_measured": {"bulk modulus": -1}}], "quantum Monte Carlo and coupled clusters": [{"method": "AFQMC, under hydrostatic pressure", "program": "Our DFT code; VASP 6.6.1", "structure_from": "r²SCAN", "calculation": "AFQMC on the volume", "qualified_as": {"bulk modulus": "in a supercell of 8 atoms, carried to the infinite crystal by the RPA"}, "uncertainty_of_the_calculation": {"bulk modulus": 14}, "notes": ["Our DFT code calculated the energy by auxiliary-field quantum Monte Carlo (AFQMC) at 9.35, 10.33 and 11.42 Å³ per atom, in a supercell of 8 atoms at one k-point, with a basis made from PBEsol's orbitals. VASP carried it to the infinite crystal by the random-phase approximation (RPA) on Hartree–Fock orbitals."], "values": {"bulk modulus": 228}, "minus_measured": {"bulk modulus": 3}}]}}